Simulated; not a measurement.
{"formula": "Ho", "space_group": "P6_3/mmc", "property": "heat capacity and entropy", "units": {"heat capacity": "J/(K·mol of atoms)", "standard entropy": "J/(K·mol of atoms)"}, "notes": ["A measured heat capacity is at constant pressure, and so tends to lie above one at constant volume. It also includes any share of the spins and of the conduction electrons.", "A measured entropy includes any share of the spins and of the conduction electrons, and what expansion adds, which a value at a fixed volume leaves out.", "The starting structure is a measured one from the Crystallography Open Database, with 2 atoms in the primitive cell.", "Our PAW files hold the 4f electrons of Ho in the core, as those of a trivalent ion, so its 4f moments and levels are left out unless a method treats that shell by name.", "Each ground state has the lowest of a few collinear magnetic orders, which needn't be the real crystal's.", "A method without structure_from relaxed the crystal itself. Its time sums all of its runs on this crystal, with any search of magnetic orders. A method with structure_from starts from that ground state, whose runs its time leaves out, and so does one with relaxed_again_from, which then relaxes the crystal by its own method. Runs on elements and free atoms, which many crystals share, are mostly left out too. Machines differ, so like runs' times can differ severalfold. K-points are counted before symmetry."], "measured": [{"quantity": "heat capacity", "value": 27.2, "conditions": "at 298 K", "source": "quoted by the CRC Handbook of Chemistry and Physics, 2000"}, {"quantity": "standard entropy", "value": 75.3, "conditions": "at 298 K", "source": "quoted by the CRC Handbook of Chemistry and Physics, 2000"}], "calculated": {"learned potentials": [{"method": "PET-OMat, quasi-harmonic to first order, at constant pressure, on a structure that the potential relaxed and DFT didn't, at 300 K", "program": "the learned potential PET-OMat", "relaxed_again_from": "r²SCAN", "calculation": "quasi-harmonic phonons in a learned potential", "values": {"heat capacity": 24.8}, "minus_measured": {"heat capacity": -2.4}, "vCPU_hours": 0.027, "longest_run": "The learned potential PET-OMat, relaxation, and quasi-harmonic phonons in supercells (2-atom unit cell): 17 s on 4 vCPUs (AMD EPYC)"}], "GGAs": [{"method": "PBEsol, quasi-harmonic to first order, at constant pressure, with the electrons' part, if any, at 300 K, on the crystal relaxed again in that", "program": "The DFT code; the learned potential PET-OMat", "relaxed_again_from": "r²SCAN", "calculation": "quasi-harmonic phonons", "notes": ["Learned potentials only chose its wavevectors and screened its stability."], "values": {"heat capacity": 25.9}, "minus_measured": {"heat capacity": -1.3}, "vCPU_hours": 1.1, "longest_run": "PBEsol single point (12 atoms, 75 k-points): 33 s on 4 vCPUs (Intel Xeon)"}]}, "without_a_value": [{"methods": ["quasi-harmonic phonons (functional: r2SCAN), on r²SCAN"], "why": "It ran, and gave no value of this that we count. Its report says: The expansion isn't settled, since in at least one of its runs a moment ended 0.3 μB from its value in the relaxed crystal, because either the moments are delicate or that run settled in another magnetic state."}, {"methods": ["quasi-harmonic phonons in a learned potential (potential: PET-MAD), on r²SCAN"]}, {"methods": ["quasi-harmonic phonons in a learned potential (potential: PET-OMAD), on r²SCAN"]}]}